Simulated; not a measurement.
{"formula": "BaF2", "space_group": "Fm-3m", "property": "sound and Debye temperature", "units": {"Debye temperature": "K"}, "notes": ["The starting structure is a measured one from the Crystallography Open Database, with 3 atoms in the primitive cell.", "A method without structure_from relaxed the crystal itself. Its time sums all of its runs on this crystal, with any search of magnetic orders. A method with structure_from starts from that ground state, whose runs its time leaves out, and so does one with relaxed_again_from, which then relaxes the crystal by its own method. Runs on elements and free atoms, which many crystals share, are mostly left out too. Machines differ, so like runs' times can differ severalfold. K-points are counted before symmetry."], "measured": [{"quantity": "Debye temperature", "value": 282, "conditions": "from elastic constants at 0 K, on a single crystal", "source": "Gerlich, Physical Review, 1964"}], "calculated": {"hybrid functionals": [{"method": "B3LYP, from the polycrystal's moduli", "program": "dft", "structure_from": "B3LYP", "calculation": "small strains in a hybrid", "notes": ["The DFT code strained the relaxed crystal in B3LYP. Its stresses are corrected for a coarse k-mesh by runs of r²SCAN."], "values": {"Debye temperature": 280}, "minus_measured": {"Debye temperature": -2}, "vCPU_hours": 0.12, "longest_run": "B3LYP relaxation in a fixed cell for the elastic constants (3 atoms, 4×4×4 k-mesh, 1 step): 11 s on 16 vCPUs (AMD EPYC)"}, {"method": "HSE06+D3, from the polycrystal's moduli", "program": "dft", "structure_from": "HSE06+D3", "calculation": "small strains in HSE06", "notes": ["The DFT code strained the relaxed crystal in HSE06+D3. Its stresses are corrected for a coarse k-mesh by runs of r²SCAN+rVV10."], "values": {"Debye temperature": 283}, "minus_measured": {"Debye temperature": 1}, "vCPU_hours": 0.19, "longest_run": "HSE06+D3 relaxation in a fixed cell for the elastic constants (3 atoms, 4×4×4 k-mesh, 3 steps): 25 s on 16 vCPUs (Intel Xeon)"}, {"method": "HSE06, from the polycrystal's moduli", "program": "dft", "structure_from": "HSE06", "calculation": "small strains in HSE06", "notes": ["The DFT code strained the relaxed crystal in HSE06. Its stresses are corrected for a coarse k-mesh by runs of r²SCAN."], "values": {"Debye temperature": 282}, "minus_measured": {"Debye temperature": 0}, "vCPU_hours": 0.5, "longest_run": "HSE06 relaxation in a fixed cell for the elastic constants (3 atoms, 4×4×4 k-mesh, 3 steps): 51 s on 16 vCPUs (AMD EPYC)"}, {"method": "HSEsol, from the polycrystal's moduli", "program": "dft", "structure_from": "HSEsol", "calculation": "small strains in a hybrid", "notes": ["The DFT code strained the relaxed crystal in HSEsol. Its stresses are corrected for a coarse k-mesh by runs of r²SCAN."], "values": {"Debye temperature": 289}, "minus_measured": {"Debye temperature": 7}, "vCPU_hours": 0.091, "longest_run": "HSEsol relaxation in a fixed cell for the elastic constants (3 atoms, 4×4×4 k-mesh, 3 steps): 8 s on 16 vCPUs (AMD EPYC)"}, {"method": "PBE0, from the polycrystal's moduli", "program": "dft", "structure_from": "PBE0", "calculation": "small strains in a hybrid", "notes": ["The DFT code strained the relaxed crystal in PBE0. Its stresses are corrected for a coarse k-mesh by runs of r²SCAN."], "values": {"Debye temperature": 283}, "minus_measured": {"Debye temperature": 1}, "vCPU_hours": 0.22, "longest_run": "PBE0 relaxation in a fixed cell for the elastic constants (3 atoms, 4×4×4 k-mesh, 3 steps): 37 s on 16 vCPUs (AMD EPYC)"}, {"method": "r²SCAN0, from the polycrystal's moduli", "program": "dft", "structure_from": "r²SCAN0", "calculation": "small strains in a hybrid", "notes": ["The DFT code strained the relaxed crystal in r²SCAN0. Its stresses are corrected for a coarse k-mesh by runs of r²SCAN."], "values": {"Debye temperature": 288}, "minus_measured": {"Debye temperature": 6}, "vCPU_hours": 0.32, "longest_run": "r²SCAN0 relaxation in a fixed cell for the elastic constants (3 atoms, 4×4×4 k-mesh, 3 steps): 46 s on 16 vCPUs (AMD EPYC)"}, {"method": "r²SCANh, from the polycrystal's moduli", "program": "dft", "structure_from": "r²SCANh", "calculation": "small strains in a hybrid", "notes": ["The DFT code strained the relaxed crystal in r²SCANh. Its stresses are corrected for a coarse k-mesh by runs of r²SCAN."], "values": {"Debye temperature": 283}, "minus_measured": {"Debye temperature": 1}, "vCPU_hours": 0.076, "longest_run": "r²SCAN relaxation in a fixed cell for the elastic constants (3 atoms, 7×7×7 k-mesh, 3 steps): 6 s on 4 vCPUs (AMD EPYC)"}]}}